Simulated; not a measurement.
{"formula": "Na3Sb", "space_group": "P6_3/mmc", "property": "formation and cohesive energy", "units": {"formation energy": "eV per atom", "cohesive energy": "eV per atom"}, "notes": ["A measured enthalpy of formation is usually for about 298 K, and from the elements in their standard states. It includes zero-point motion and the heat that the compound and its elements take up from 0 K, which a calculated formation energy leaves out.", "The measured volume is a single paper's, mostly at room temperature, and other papers' can differ from it by 1 or 2%.", "The starting structure is a measured one from the Crystallography Open Database, with 8 atoms in the primitive cell.", "A method without structure_from relaxed the crystal itself. Its time sums all of its runs on this crystal, with any search of magnetic orders. A method with structure_from starts from that ground state, whose runs its time leaves out, and so does one with relaxed_again_from, which then relaxes the crystal by its own method. Runs on elements and free atoms, which many crystals share, are mostly left out too. Machines differ, so like runs' times can differ severalfold. K-points are counted before symmetry."], "measured": [{"quantity": "enthalpy of formation", "value": -0.53, "conditions": "at 298 K, taken here to be of the form with space group P6_3/mmc", "source": "quoted by Stevanović et al., Physical Review B, 2012"}, {"quantity": "cohesive energy", "value": 2.05, "conditions": "as an enthalpy, which we made from the first enthalpy of formation above and the elements' measured enthalpies of atomisation at 298 K", "source": "for the elements, Cox et al., CODATA Key Values for Thermodynamics, 1989; Li, A Compendium of Geochemistry, 2000, Table I-2, mostly from the NBS tables of 1982", "remark": "Vibrations, and the free atoms' spin–orbit coupling, usually put such a value below the cohesive energy that is calculated without them, most of all with light or with heavy elements."}], "calculated": {"the local density approximation": [{"method": "LDA", "program": "our DFT code", "notes": ["Its PAW files were made for PBE, and in tests two programs' LDA formation energies typically differed by 0.01 eV per atom, and by 0.02 in oxides."], "values": {"formation energy": -0.464}, "minus_measured": {"formation energy": 0.066}, "volume_above_measured_percent": -7.6, "vCPU_hours": 0.034, "longest_run": "Our DFT code, LDA relaxation (8 atoms, 144 k-points, 5 steps): 8 s on 4 vCPUs (Intel Xeon)"}], "GGAs": [{"method": "AM05", "program": "VASP 6.6.1", "values": {"formation energy": -0.397}, "minus_measured": {"formation energy": 0.133}, "volume_above_measured_percent": -0.2}, {"method": "BLYP", "program": "our DFT code", "values": {"formation energy": -0.537}, "minus_measured": {"formation energy": -0.007}, "volume_above_measured_percent": 3.8, "vCPU_hours": 0.037, "longest_run": "Our DFT code, BLYP relaxation (8 atoms, 108 k-points, 6 steps): 8 s on 4 vCPUs (Intel Xeon)"}, {"method": "PBE", "program": "VASP 6.6.1", "values": {"formation energy": -0.442}, "minus_measured": {"formation energy": 0.088}, "volume_above_measured_percent": 1.2}, {"method": "PBE", "program": "our DFT code", "values": {"formation energy": -0.443}, "minus_measured": {"formation energy": 0.087}, "volume_above_measured_percent": 1.2, "vCPU_hours": 0.047, "longest_run": "Our DFT code, PBE relaxation (8 atoms, 108 k-points, 6 steps): 8 s on 4 vCPUs (Intel Xeon)"}, {"method": "PBEsol", "program": "our DFT code", "values": {"formation energy": -0.431}, "minus_measured": {"formation energy": 0.099}, "volume_above_measured_percent": -2.0, "vCPU_hours": 0.034, "longest_run": "Our DFT code, PBEsol single point with band energies (8 atoms, 144 k-points, bands at 64 k-points): 8 s on 4 vCPUs (Intel Xeon)"}, {"method": "PBEsol", "program": "VASP 6.6.1", "values": {"formation energy": -0.429}, "minus_measured": {"formation energy": 0.101}, "volume_above_measured_percent": -1.9}, {"method": "revPBE", "program": "our DFT code", "values": {"formation energy": -0.439}, "minus_measured": {"formation energy": 0.091}, "volume_above_measured_percent": 5.5, "vCPU_hours": 0.048, "longest_run": "Our DFT code, revPBE single point with band energies (8 atoms, 144 k-points, bands at 64 k-points): 10 s on 4 vCPUs (Intel Xeon)"}, {"method": "RPBE", "program": "our DFT code", "values": {"formation energy": -0.438}, "minus_measured": {"formation energy": 0.092}, "volume_above_measured_percent": 6.1, "vCPU_hours": 0.049, "longest_run": "Our DFT code, RPBE relaxation (8 atoms, 108 k-points, 6 steps): 8 s on 4 vCPUs (Intel Xeon)"}], "GGAs with dispersion forces": [{"method": "BEEF-vdW", "program": "VASP 6.6.1", "values": {"formation energy": -0.441}, "minus_measured": {"formation energy": 0.089}, "volume_above_measured_percent": 1.4}, {"method": "optB86b-vdW", "program": "VASP 6.6.1", "values": {"formation energy": -0.46}, "minus_measured": {"formation energy": 0.07}, "volume_above_measured_percent": -1.4}, {"method": "optB88-vdW", "program": "VASP 6.6.1", "values": {"formation energy": -0.505}, "minus_measured": {"formation energy": 0.025}, "volume_above_measured_percent": -1.6}, {"method": "PBE+D3", "program": "our DFT code", "values": {"formation energy": -0.454}, "minus_measured": {"formation energy": 0.076}, "volume_above_measured_percent": -5.5, "vCPU_hours": 0.036, "longest_run": "Our DFT code, PBE+D3 single point with band energies (8 atoms, 144 k-points, bands at 64 k-points): 10 s on 4 vCPUs (Intel Xeon)"}, {"method": "rev-vdW-DF2", "program": "VASP 6.6.1", "values": {"formation energy": -0.456}, "minus_measured": {"formation energy": 0.074}, "volume_above_measured_percent": -1.1}, {"method": "revPBE+D3", "program": "our DFT code", "values": {"formation energy": -0.452}, "minus_measured": {"formation energy": 0.078}, "volume_above_measured_percent": -7.2, "vCPU_hours": 0.038, "longest_run": "Our DFT code, revPBE+D3 single point with band energies (8 atoms, 144 k-points, bands at 64 k-points): 8 s on 4 vCPUs (Intel Xeon)"}, {"method": "rVV10", "program": "VASP 6.6.1", "values": {"formation energy": -0.461}, "minus_measured": {"formation energy": 0.069}, "volume_above_measured_percent": -0.1}, {"method": "vdW-DF-cx", "program": "VASP 6.6.1", "values": {"formation energy": -0.438}, "minus_measured": {"formation energy": 0.092}, "volume_above_measured_percent": 0.6}, {"method": "vdW-DF2", "program": "VASP 6.6.1", "values": {"formation energy": -0.53}, "minus_measured": {"formation energy": 0.0}, "volume_above_measured_percent": 3.3}, {"method": "vdW-DF3-opt2", "program": "VASP 6.6.1", "values": {"formation energy": -0.454}, "minus_measured": {"formation energy": 0.076}, "volume_above_measured_percent": -2.1}], "meta-GGAs": [{"method": "LAK", "program": "VASP 6.6.1", "values": {"formation energy": -0.506}, "minus_measured": {"formation energy": 0.024}, "volume_above_measured_percent": -0.8}, {"method": "MS2", "program": "VASP 6.6.1", "values": {"formation energy": -0.446}, "minus_measured": {"formation energy": 0.084}, "volume_above_measured_percent": -1.7}, {"method": "OFR2", "program": "VASP 6.6.1", "notes": ["In our tests this functional took one or more elements, which it isn't run on, to energies that seem too low by over 0.1 eV per atom. A compound could do the same."], "values": {"formation energy": -0.498}, "minus_measured": {"formation energy": 0.032}, "volume_above_measured_percent": -4.2}, {"method": "revTPSS", "program": "VASP 6.6.1", "notes": ["In our tests this functional took one or more elements, which it isn't run on, to energies that seem too low by over 0.1 eV per atom. A compound could do the same."], "values": {"formation energy": -0.474}, "minus_measured": {"formation energy": 0.056}, "volume_above_measured_percent": 0.7}, {"method": "r²SCAN", "program": "our DFT code", "values": {"formation energy": -0.577, "cohesive energy": 2.02}, "minus_measured": {"formation energy": -0.047, "cohesive energy": -0.03}, "volume_above_measured_percent": -1.1, "vCPU_hours": 0.06, "longest_run": "Our DFT code, r²SCAN single point with band energies (8 atoms, 144 k-points, bands at 64 k-points): 12 s on 4 vCPUs (Intel Xeon)"}, {"method": "r²SCAN", "program": "VASP 6.6.1", "values": {"formation energy": -0.582, "cohesive energy": 2.02}, "minus_measured": {"formation energy": -0.052, "cohesive energy": -0.03}, "volume_above_measured_percent": -1.6}, {"method": "r²SCAN", "program": "ABINIT 10.8.3", "values": {"formation energy": -0.574}, "minus_measured": {"formation energy": -0.044}, "volume_above_measured_percent": -0.6}, {"method": "r²SCAN+D3", "program": "our DFT code", "values": {"formation energy": -0.587}, "minus_measured": {"formation energy": -0.057}, "volume_above_measured_percent": -4.3, "vCPU_hours": 0.04, "longest_run": "Our DFT code, r²SCAN+D3 relaxation (8 atoms, 108 k-points, 5 steps): 9 s on 4 vCPUs (Intel Xeon)"}, {"method": "r²SCAN+D4", "program": "our DFT code", "values": {"formation energy": -0.56}, "minus_measured": {"formation energy": -0.03}, "volume_above_measured_percent": -1.9, "vCPU_hours": 0.038, "longest_run": "Our DFT code, r²SCAN+D4 relaxation (8 atoms, 108 k-points, 4 steps): 8 s on 4 vCPUs (Intel Xeon)"}, {"method": "r²SCAN+rVV10", "program": "our DFT code", "values": {"formation energy": -0.561, "cohesive energy": 2.11}, "minus_measured": {"formation energy": -0.031, "cohesive energy": 0.06}, "volume_above_measured_percent": -2.5, "vCPU_hours": 0.066, "longest_run": "Our DFT code, r²SCAN+rVV10 single point with band energies (8 atoms, 144 k-points, bands at 64 k-points): 14 s on 4 vCPUs (Intel Xeon)"}, {"method": "r²SCAN-L", "program": "VASP 6.6.1", "notes": ["In our tests this functional took one or more elements, which it isn't run on, to energies that seem too low by over 0.1 eV per atom. A compound could do the same."], "values": {"formation energy": -0.554}, "minus_measured": {"formation energy": -0.024}, "volume_above_measured_percent": -3.2}, {"method": "SCAN", "program": "VASP 6.6.1", "values": {"formation energy": -0.522}, "minus_measured": {"formation energy": 0.008}, "volume_above_measured_percent": -2.3}, {"method": "r²SCAN+rVV10, corrected for spin–orbit coupling", "program": "our DFT code", "structure_from": "r²SCAN+rVV10", "spin_orbit_shift_from": {"formation energy": "r²SCAN+rVV10+SOC in our DFT code"}, "values": {"formation energy": -0.561}, "minus_measured": {"formation energy": -0.031}, "vCPU_hours": 0.04, "longest_run": "Our DFT code, r²SCAN+rVV10+SOC single point with band energies (8 atoms, 75 k-points, bands at 10 k-points): 5 s on 16 vCPUs (AMD EPYC)"}, {"method": "r²SCAN, corrected for spin–orbit coupling", "program": "our DFT code", "structure_from": "r²SCAN", "spin_orbit_shift_from": {"formation energy": "r²SCAN+SOC in our DFT code"}, "values": {"formation energy": -0.576}, "minus_measured": {"formation energy": -0.046}, "vCPU_hours": 0.1, "longest_run": "Our DFT code, r²SCAN+SOC single point with band energies (8 atoms, 75 k-points, bands at 10 k-points): 25 s on 4 vCPUs (Intel Xeon)"}], "hybrid functionals": [{"method": "HSE06", "program": "our DFT code", "values": {"formation energy": -0.512}, "minus_measured": {"formation energy": 0.018}, "volume_above_measured_percent": -1.1, "vCPU_hours": 0.47, "longest_run": "Our DFT code, HSE06 single point with band energies (8 atoms, 75 k-points, bands at 1 k-point): 50 s on 16 vCPUs (Intel Xeon)"}, {"method": "HSE06", "program": "VASP 6.6.1", "values": {"formation energy": -0.507}, "minus_measured": {"formation energy": 0.023}, "volume_above_measured_percent": -0.7}, {"method": "HSE06+D3", "program": "our DFT code", "values": {"formation energy": -0.539}, "minus_measured": {"formation energy": -0.009}, "volume_above_measured_percent": -9.9, "vCPU_hours": 0.23, "longest_run": "Our DFT code, HSE06+D3 relaxation (8 atoms, 48 k-points, 5 steps): 26 s on 16 vCPUs (AMD EPYC)"}, {"method": "HSEsol", "program": "our DFT code", "values": {"formation energy": -0.508}, "minus_measured": {"formation energy": 0.022}, "volume_above_measured_percent": -2.9, "vCPU_hours": 0.53, "longest_run": "Our DFT code, HSEsol relaxation (8 atoms, 48 k-points, 4 steps): 56 s on 16 vCPUs (AMD EPYC)"}, {"method": "PBE0", "program": "our DFT code", "values": {"formation energy": -0.529}, "minus_measured": {"formation energy": 0.001}, "volume_above_measured_percent": -1.1, "vCPU_hours": 0.43, "longest_run": "Our DFT code, PBE0 single point with band energies (8 atoms, 75 k-points, bands at 1 k-point): 49 s on 16 vCPUs (Intel Xeon)"}, {"method": "r²SCAN0", "program": "our DFT code", "values": {"formation energy": -0.619}, "minus_measured": {"formation energy": -0.089}, "volume_above_measured_percent": -2.2, "vCPU_hours": 0.23, "longest_run": "Our DFT code, r²SCAN0 relaxation (8 atoms, 48 k-points, 4 steps): 22 s on 16 vCPUs (AMD EPYC)"}, {"method": "r²SCANh", "program": "our DFT code", "values": {"formation energy": -0.593}, "minus_measured": {"formation energy": -0.063}, "volume_above_measured_percent": -1.2, "vCPU_hours": 0.34, "longest_run": "Our DFT code, r²SCANh single point with band energies (8 atoms, 75 k-points, bands at 1 k-point): 37 s on 16 vCPUs (Intel Xeon)"}, {"method": "HSE06, corrected for spin–orbit coupling", "program": "our DFT code", "structure_from": "HSE06", "spin_orbit_shift_from": {"formation energy": "r²SCAN+SOC in our DFT code"}, "values": {"formation energy": -0.512}, "minus_measured": {"formation energy": 0.018}, "vCPU_hours": 0.51, "longest_run": "Our DFT code, HSE06+SOC single point (8 atoms, 32 k-points): 91 s on 16 vCPUs (Intel Xeon)"}]}, "without_a_value": [{"methods": ["B3LYP in our DFT code"], "why": "It ran, and gave no value of this that we count. Its report says: Elemental Sb couldn't be calculated in B3LYP, so there is no formation energy."}]}